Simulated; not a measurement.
{"formula": "Zr", "space_group": "P6_3/mmc", "property": "cell", "units": {"volume": "Å³ per atom", "a": "Å", "c": "Å"}, "notes": ["The measured volume is a single paper's, mostly at room temperature, and other papers' can differ from it by 1 or 2%.", "A calculated cell leaves out zero-point and thermal expansion, unless its method names them.", "The starting structure is a measured one from the Crystallography Open Database, with 2 atoms in the primitive cell.", "A method without structure_from relaxed the crystal itself. Its time sums all of its runs on this crystal, with any search of magnetic orders. A method with structure_from starts from that ground state, whose runs its time leaves out, and so does one with relaxed_again_from, which then relaxes the crystal by its own method. Runs on elements and free atoms, which many crystals share, are mostly left out too. Machines differ, so like runs' times can differ severalfold. K-points are counted before symmetry."], "measured": [{"quantity": "volume", "value": 23.28, "conditions": "at an unlisted temperature", "source": "Wyckoff, Crystal Structures, volume 1, 1963; COD 9008523"}, {"quantity": "a", "value": 3.232, "conditions": "at an unlisted temperature", "source": "Wyckoff, Crystal Structures, volume 1, 1963; COD 9008523"}, {"quantity": "c", "value": 5.147, "conditions": "at an unlisted temperature", "source": "Wyckoff, Crystal Structures, volume 1, 1963; COD 9008523"}], "calculated": {"the local density approximation": [{"method": "LDA", "program": "our DFT code", "values": {"volume": 21.79, "a": 3.146, "c": 5.085}, "minus_measured": {"volume": -1.49, "a": -0.086, "c": -0.062}, "volume_above_measured_percent": -6.4, "vCPU_hours": 0.059, "longest_run": "Our DFT code, LDA relaxation (2 atoms, 5,733 k-points, 5 steps): 15 s on 4 vCPUs (AMD EPYC)"}], "GGAs": [{"method": "BLYP", "program": "our DFT code", "values": {"volume": 24.17, "a": 3.267, "c": 5.23}, "minus_measured": {"volume": 0.89, "a": 0.035, "c": 0.083}, "volume_above_measured_percent": 3.8, "vCPU_hours": 0.057, "longest_run": "Our DFT code, BLYP relaxation (2 atoms, 5,200 k-points, 5 steps): 14 s on 4 vCPUs (AMD EPYC)"}, {"method": "PBE", "program": "our DFT code", "values": {"volume": 23.39, "a": 3.232, "c": 5.172}, "minus_measured": {"volume": 0.11, "a": 0.0, "c": 0.025}, "volume_above_measured_percent": 0.5, "vCPU_hours": 0.053, "longest_run": "Our DFT code, PBE relaxation (2 atoms, 5,733 k-points, 4 steps): 9 s on 4 vCPUs (AMD EPYC)"}, {"method": "PBEsol", "program": "our DFT code", "values": {"volume": 22.46, "a": 3.184, "c": 5.116}, "minus_measured": {"volume": -0.82, "a": -0.048, "c": -0.031}, "volume_above_measured_percent": -3.5, "vCPU_hours": 0.053, "longest_run": "Our DFT code, PBEsol relaxation (2 atoms, 2,250 k-points, 6 steps): 10 s on 4 vCPUs (AMD EPYC)"}, {"method": "revPBE", "program": "our DFT code", "values": {"volume": 23.8, "a": 3.252, "c": 5.196}, "minus_measured": {"volume": 0.52, "a": 0.02, "c": 0.049}, "volume_above_measured_percent": 2.2, "vCPU_hours": 0.06, "longest_run": "Our DFT code, revPBE single point (4 atoms, 784 k-points, spin-polarised, light settings): 13 s on 4 vCPUs (Intel Xeon)"}, {"method": "RPBE", "program": "our DFT code", "values": {"volume": 23.96, "a": 3.26, "c": 5.206}, "minus_measured": {"volume": 0.68, "a": 0.028, "c": 0.059}, "volume_above_measured_percent": 2.9, "vCPU_hours": 0.058, "longest_run": "Our DFT code, RPBE single point (4 atoms, 784 k-points, spin-polarised, light settings): 12 s on 4 vCPUs (Intel Xeon)"}, {"method": "PBEsol, at 300 K with vibrations, on the crystal relaxed again in that", "program": "Our DFT code; the learned potential PET-OMAD; the learned potential PET-MAD; the learned potential PET-OMat", "relaxed_again_from": "r²SCAN", "calculation": "quasi-harmonic phonons", "notes": ["Learned potentials only chose its wavevectors and screened its stability."], "values": {"volume": 22.59}, "details": {"volume": "and 22.46 without them"}, "minus_measured": {"volume": -0.69}, "vCPU_hours": 0.77, "longest_run": "Our DFT code, PBEsol single point (12 atoms, 112 k-points): 35 s on 4 vCPUs (Intel Xeon)"}], "GGAs with dispersion forces": [{"method": "BEEF-vdW", "program": "VASP 6.6.1", "values": {"volume": 23.48, "a": 3.237, "c": 5.176}, "minus_measured": {"volume": 0.2, "a": 0.005, "c": 0.029}, "volume_above_measured_percent": 0.9}, {"method": "optB86b-vdW", "program": "VASP 6.6.1", "values": {"volume": 22.82, "a": 3.203, "c": 5.135}, "minus_measured": {"volume": -0.46, "a": -0.029, "c": -0.012}, "volume_above_measured_percent": -2.0}, {"method": "optB88-vdW", "program": "VASP 6.6.1", "values": {"volume": 23.09, "a": 3.216, "c": 5.156}, "minus_measured": {"volume": -0.19, "a": -0.016, "c": 0.009}, "volume_above_measured_percent": -0.8}, {"method": "PBE+D3", "program": "our DFT code", "values": {"volume": 22.45, "a": 3.184, "c": 5.114}, "minus_measured": {"volume": -0.83, "a": -0.048, "c": -0.033}, "volume_above_measured_percent": -3.6, "vCPU_hours": 0.063, "longest_run": "Our DFT code, PBE+D3 relaxation (2 atoms, 5,733 k-points, 5 steps): 14 s on 4 vCPUs (AMD EPYC)"}, {"method": "rev-vdW-DF2", "program": "VASP 6.6.1", "values": {"volume": 22.87, "a": 3.206, "c": 5.14}, "minus_measured": {"volume": -0.41, "a": -0.026, "c": -0.007}, "volume_above_measured_percent": -1.8}, {"method": "revPBE+D3", "program": "our DFT code", "values": {"volume": 22.08, "a": 3.165, "c": 5.09}, "minus_measured": {"volume": -1.2, "a": -0.067, "c": -0.057}, "volume_above_measured_percent": -5.2, "vCPU_hours": 0.049, "longest_run": "Our DFT code, revPBE+D3 relaxation (2 atoms, 5,733 k-points, 5 steps): 10 s on 4 vCPUs (AMD EPYC)"}, {"method": "rVV10", "program": "VASP 6.6.1", "values": {"volume": 23.72, "a": 3.247, "c": 5.197}, "minus_measured": {"volume": 0.44, "a": 0.015, "c": 0.05}, "volume_above_measured_percent": 1.9}, {"method": "vdW-DF-cx", "program": "VASP 6.6.1", "values": {"volume": 22.55, "a": 3.19, "c": 5.118}, "minus_measured": {"volume": -0.73, "a": -0.042, "c": -0.029}, "volume_above_measured_percent": -3.1}, {"method": "vdW-DF2", "program": "VASP 6.6.1", "values": {"volume": 24.6, "a": 3.287, "c": 5.259}, "minus_measured": {"volume": 1.32, "a": 0.055, "c": 0.112}, "volume_above_measured_percent": 5.7}, {"method": "vdW-DF3-opt2", "program": "VASP 6.6.1", "values": {"volume": 22.78, "a": 3.201, "c": 5.134}, "minus_measured": {"volume": -0.5, "a": -0.031, "c": -0.013}, "volume_above_measured_percent": -2.2}], "meta-GGAs": [{"method": "LAK", "program": "VASP 6.6.1", "values": {"volume": 24.93, "a": 3.315, "c": 5.239}, "minus_measured": {"volume": 1.65, "a": 0.083, "c": 0.092}, "volume_above_measured_percent": 7.1}, {"method": "MS2", "program": "VASP 6.6.1", "values": {"volume": 23.23, "a": 3.229, "c": 5.144}, "minus_measured": {"volume": -0.05, "a": -0.003, "c": -0.003}, "volume_above_measured_percent": -0.2}, {"method": "OFR2", "program": "VASP 6.6.1", "values": {"volume": 23.35, "a": 3.238, "c": 5.144}, "minus_measured": {"volume": 0.07, "a": 0.006, "c": -0.003}, "volume_above_measured_percent": 0.3}, {"method": "revTPSS", "program": "VASP 6.6.1", "values": {"volume": 22.87, "a": 3.207, "c": 5.136}, "minus_measured": {"volume": -0.41, "a": -0.025, "c": -0.011}, "volume_above_measured_percent": -1.8}, {"method": "r²SCAN", "program": "our DFT code", "values": {"volume": 23.5, "a": 3.246, "c": 5.153}, "minus_measured": {"volume": 0.22, "a": 0.014, "c": 0.006}, "volume_above_measured_percent": 0.9, "vCPU_hours": 0.087, "longest_run": "Our DFT code, r²SCAN relaxation (2 atoms, 5,200 k-points, 4 steps): 39 s on 4 vCPUs (Intel Xeon)"}, {"method": "r²SCAN", "program": "VASP 6.6.1", "values": {"volume": 23.51, "a": 3.247, "c": 5.151}, "minus_measured": {"volume": 0.23, "a": 0.015, "c": 0.004}, "volume_above_measured_percent": 1.0}, {"method": "r²SCAN+D3", "program": "our DFT code", "values": {"volume": 23.08, "a": 3.225, "c": 5.125}, "minus_measured": {"volume": -0.2, "a": -0.007, "c": -0.022}, "volume_above_measured_percent": -0.9, "vCPU_hours": 0.046, "longest_run": "Our DFT code, r²SCAN+D3 relaxation (2 atoms, 5,733 k-points, 5 steps): 14 s on 4 vCPUs (AMD EPYC)"}, {"method": "r²SCAN+D4", "program": "our DFT code", "values": {"volume": 23.4, "a": 3.24, "c": 5.146}, "minus_measured": {"volume": 0.12, "a": 0.008, "c": -0.001}, "volume_above_measured_percent": 0.5, "vCPU_hours": 0.046, "longest_run": "Our DFT code, r²SCAN+D4 relaxation (2 atoms, 5,733 k-points, 4 steps): 17 s on 4 vCPUs (AMD EPYC)"}, {"method": "r²SCAN+rVV10", "program": "our DFT code", "values": {"volume": 23.27, "a": 3.234, "c": 5.137}, "minus_measured": {"volume": -0.01, "a": 0.002, "c": -0.01}, "volume_above_measured_percent": -0.1, "vCPU_hours": 0.074, "longest_run": "Our DFT code, r²SCAN+rVV10 relaxation (2 atoms, 2,250 k-points, 5 steps): 16 s on 4 vCPUs (AMD EPYC)"}, {"method": "SCAN", "program": "VASP 6.6.1", "values": {"volume": 23.46, "a": 3.239, "c": 5.165}, "minus_measured": {"volume": 0.18, "a": 0.007, "c": 0.018}, "volume_above_measured_percent": 0.8}, {"method": "r²SCAN, at 300 K with vibrations", "program": "Our DFT code; the learned potential PET-OMAD; the learned potential PET-MAD; the learned potential PET-OMat", "structure_from": "r²SCAN", "calculation": "quasi-harmonic phonons", "notes": ["Learned potentials only chose its wavevectors and screened its stability."], "values": {"volume": 23.64}, "details": {"volume": "and 23.50 without them"}, "minus_measured": {"volume": 0.36}, "vCPU_hours": 1.8, "longest_run": "Our DFT code, r²SCAN single point (12 atoms, 100 k-points): 26 s on 16 vCPUs (AMD EPYC)"}], "hybrid functionals": [{"method": "B3LYP", "program": "our DFT code", "values": {"volume": 24.05, "a": 3.274, "c": 5.182}, "minus_measured": {"volume": 0.77, "a": 0.042, "c": 0.035}, "volume_above_measured_percent": 3.3, "vCPU_hours": 0.56, "longest_run": "Our DFT code, B3LYP relaxation (2 atoms, 1,152 k-points, 4 steps): 1.9 min on 16 vCPUs (AMD EPYC)"}, {"method": "HSE06", "program": "our DFT code", "values": {"volume": 23.49, "a": 3.249, "c": 5.139}, "minus_measured": {"volume": 0.21, "a": 0.017, "c": -0.008}, "volume_above_measured_percent": 0.9, "vCPU_hours": 0.44, "longest_run": "Our DFT code, HSE06 relaxation (2 atoms, 1,152 k-points, 4 steps): 80 s on 16 vCPUs (AMD EPYC)"}, {"method": "HSE06+D3", "program": "our DFT code", "values": {"volume": 22.14, "a": 3.185, "c": 5.041}, "minus_measured": {"volume": -1.14, "a": -0.047, "c": -0.106}, "volume_above_measured_percent": -4.9, "vCPU_hours": 0.64, "longest_run": "Our DFT code, HSE06+D3 relaxation (2 atoms, 1,152 k-points, 5 steps): 2.1 min on 16 vCPUs (Intel Xeon)"}, {"method": "HSEsol", "program": "our DFT code", "values": {"volume": 22.88, "a": 3.22, "c": 5.094}, "minus_measured": {"volume": -0.4, "a": -0.012, "c": -0.053}, "volume_above_measured_percent": -1.7, "vCPU_hours": 0.53, "longest_run": "Our DFT code, HSEsol relaxation (2 atoms, 1,152 k-points, 5 steps): 1.8 min on 16 vCPUs (AMD EPYC)"}, {"method": "PBE0", "program": "our DFT code", "values": {"volume": 23.55, "a": 3.255, "c": 5.133}, "minus_measured": {"volume": 0.27, "a": 0.023, "c": -0.014}, "volume_above_measured_percent": 1.2, "vCPU_hours": 0.45, "longest_run": "Our DFT code, PBE0 relaxation (2 atoms, 1,152 k-points, 4 steps): 89 s on 16 vCPUs (AMD EPYC)"}, {"method": "r²SCAN0", "program": "our DFT code", "values": {"volume": 23.68, "a": 3.259, "c": 5.15}, "minus_measured": {"volume": 0.4, "a": 0.027, "c": 0.003}, "volume_above_measured_percent": 1.7, "vCPU_hours": 0.59, "longest_run": "Our DFT code, r²SCAN0 relaxation (2 atoms, 1,152 k-points, 4 steps): 2.0 min on 16 vCPUs (AMD EPYC)"}, {"method": "r²SCANh", "program": "our DFT code", "values": {"volume": 23.57, "a": 3.251, "c": 5.15}, "minus_measured": {"volume": 0.29, "a": 0.019, "c": 0.003}, "volume_above_measured_percent": 1.2, "vCPU_hours": 0.59, "longest_run": "Our DFT code, r²SCANh relaxation (2 atoms, 1,152 k-points, 4 steps): 2.0 min on 16 vCPUs (Intel Xeon)"}]}, "without_a_value": [{"methods": ["AM05 in VASP"], "why": "It gave no result. The electrons did not reach self-consistency."}, {"methods": ["AFQMC on the volume, on r²SCAN in our DFT code"], "why": "Our set-up doesn't run it: As it's set up here, AFQMC walks closed shells at one k-point, so it takes only an insulator without moments, and this crystal isn't one."}]}